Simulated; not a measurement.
{"formula": "CuInS2", "space_group": "I-42d", "property": "formation and cohesive energy", "units": {"formation energy": "eV per atom", "cohesive energy": "eV per atom"}, "notes": ["A measured enthalpy of formation is usually for about 298 K, and from the elements in their standard states. It includes zero-point motion and the heat that the compound and its elements take up from 0 K, which a calculated formation energy leaves out.", "The measured volume is a single paper's, mostly at room temperature, and other papers' can differ from it by 1 or 2%.", "The starting structure is a measured one from the Crystallography Open Database, with 8 atoms in the primitive cell.", "A method without structure_from relaxed the crystal itself. Its time sums all of its runs on this crystal, with any search of magnetic orders. A method with structure_from starts from that ground state, whose runs its time leaves out, and so does one with relaxed_again_from, which then relaxes the crystal by its own method. Runs on elements and free atoms, which many crystals share, are mostly left out too. Machines differ, so like runs' times can differ severalfold. K-points are counted before symmetry."], "measured": [{"quantity": "enthalpy of formation", "value": -0.574, "conditions": "give or take 0.034, from 902 to 1,110 K, by Knudsen-cell mass spectrometry, taken here to be of the form with space group I-42d", "source": "Wiedemeier and Santandrea, Zeitschrift für Anorganische und Allgemeine Chemie, 1983", "remark": "A value from equilibria is for the temperatures at which they were measured, unless it has been carried over to 298 K."}, {"quantity": "cohesive energy", "value": 3.51, "conditions": "as an enthalpy, which we made from the first enthalpy of formation above and the elements' measured enthalpies of atomisation at 298 K", "source": "for the elements, Cox et al., CODATA Key Values for Thermodynamics, 1989; McBride et al., NASA Glenn Coefficients for Calculating Thermodynamic Properties of Individual Species, 2002", "remark": "Vibrations, and the free atoms' spin–orbit coupling, usually put such a value below the cohesive energy that is calculated without them, most of all with light or with heavy elements."}], "calculated": {"the local density approximation": [{"method": "LDA", "program": "our DFT code", "notes": ["Its PAW files were made for PBE, and in tests two programs' LDA formation energies typically differed by 0.01 eV per atom, and by 0.02 in oxides."], "values": {"formation energy": -0.533}, "minus_measured": {"formation energy": 0.041}, "volume_above_measured_percent": -5.1, "vCPU_hours": 0.2, "longest_run": "Our DFT code, LDA relaxation (8 atoms, 245 k-points, 5 steps): 38 s on 4 vCPUs (Intel Xeon)"}], "GGAs": [{"method": "BLYP", "program": "our DFT code", "values": {"formation energy": -0.537}, "minus_measured": {"formation energy": 0.037}, "volume_above_measured_percent": 9.8, "vCPU_hours": 0.2, "longest_run": "Our DFT code, BLYP relaxation (8 atoms, 245 k-points, 5 steps): 22 s on 4 vCPUs (AMD EPYC)"}, {"method": "PBE", "program": "VASP 6.6.1", "values": {"formation energy": -0.491}, "minus_measured": {"formation energy": 0.083}, "volume_above_measured_percent": 3.1}, {"method": "PBE", "program": "our DFT code", "values": {"formation energy": -0.494}, "minus_measured": {"formation energy": 0.08}, "volume_above_measured_percent": 3.0, "vCPU_hours": 0.15, "longest_run": "Our DFT code, PBE relaxation (8 atoms, 245 k-points, 5 steps): 18 s on 4 vCPUs (AMD EPYC)"}, {"method": "PBEsol", "program": "our DFT code", "values": {"formation energy": -0.509}, "minus_measured": {"formation energy": 0.065}, "volume_above_measured_percent": -2.1, "vCPU_hours": 0.15, "longest_run": "Our DFT code, PBEsol single point with band energies (8 atoms, 245 k-points, bands at 114 k-points): 20 s on 4 vCPUs (AMD EPYC)"}, {"method": "PBEsol", "program": "VASP 6.6.1", "values": {"formation energy": -0.508}, "minus_measured": {"formation energy": 0.066}, "volume_above_measured_percent": -2.1}, {"method": "revPBE", "program": "our DFT code", "values": {"formation energy": -0.45}, "minus_measured": {"formation energy": 0.124}, "volume_above_measured_percent": 5.8, "vCPU_hours": 0.24, "longest_run": "Our DFT code, revPBE single point with band energies (8 atoms, 245 k-points, bands at 114 k-points): 26 s on 4 vCPUs (Intel Xeon)"}, {"method": "RPBE", "program": "our DFT code", "values": {"formation energy": -0.448}, "minus_measured": {"formation energy": 0.126}, "volume_above_measured_percent": 6.9, "vCPU_hours": 0.2, "longest_run": "Our DFT code, RPBE relaxation (8 atoms, 147 k-points, 5 steps): 27 s on 4 vCPUs (Intel Xeon)"}], "GGAs with dispersion forces": [{"method": "BEEF-vdW", "program": "VASP 6.6.1", "values": {"formation energy": -0.497}, "minus_measured": {"formation energy": 0.077}, "volume_above_measured_percent": 5.4}, {"method": "optB86b-vdW", "program": "VASP 6.6.1", "values": {"formation energy": -0.515}, "minus_measured": {"formation energy": 0.059}, "volume_above_measured_percent": 0.8}, {"method": "optB88-vdW", "program": "VASP 6.6.1", "values": {"formation energy": -0.546}, "minus_measured": {"formation energy": 0.028}, "volume_above_measured_percent": 2.8}, {"method": "PBE+D3", "program": "our DFT code", "values": {"formation energy": -0.488}, "minus_measured": {"formation energy": 0.086}, "volume_above_measured_percent": -0.9, "vCPU_hours": 0.17, "longest_run": "Our DFT code, PBE+D3 relaxation (8 atoms, 245 k-points, 5 steps): 23 s on 4 vCPUs (AMD EPYC)"}, {"method": "rev-vdW-DF2", "program": "VASP 6.6.1", "values": {"formation energy": -0.523}, "minus_measured": {"formation energy": 0.051}, "volume_above_measured_percent": 1.3}, {"method": "revPBE+D3", "program": "our DFT code", "values": {"formation energy": -0.458}, "minus_measured": {"formation energy": 0.116}, "volume_above_measured_percent": -2.2, "vCPU_hours": 0.063, "longest_run": "Our DFT code, revPBE+D3 relaxation (8 atoms, 147 k-points, 5 steps): 15 s on 4 vCPUs (AMD EPYC)"}, {"method": "rVV10", "program": "VASP 6.6.1", "values": {"formation energy": -0.519}, "minus_measured": {"formation energy": 0.055}, "volume_above_measured_percent": 4.4}, {"method": "vdW-DF-cx", "program": "VASP 6.6.1", "values": {"formation energy": -0.501}, "minus_measured": {"formation energy": 0.073}, "volume_above_measured_percent": -0.8}, {"method": "vdW-DF2", "program": "VASP 6.6.1", "values": {"formation energy": -0.568}, "minus_measured": {"formation energy": 0.006}, "volume_above_measured_percent": 12.6}, {"method": "vdW-DF3-opt2", "program": "VASP 6.6.1", "values": {"formation energy": -0.525}, "minus_measured": {"formation energy": 0.049}, "volume_above_measured_percent": 0.7}], "meta-GGAs": [{"method": "LAK", "program": "VASP 6.6.1", "values": {"formation energy": -0.736}, "minus_measured": {"formation energy": -0.162}, "volume_above_measured_percent": 5.3}, {"method": "MS2", "program": "VASP 6.6.1", "values": {"formation energy": -0.464}, "minus_measured": {"formation energy": 0.11}, "volume_above_measured_percent": 0.2}, {"method": "revTPSS", "program": "VASP 6.6.1", "notes": ["In our tests this functional took one or more elements, which it isn't run on, to energies that seem too low by over 0.1 eV per atom. A compound could do the same."], "values": {"formation energy": -0.395}, "minus_measured": {"formation energy": 0.179}, "volume_above_measured_percent": 0.5}, {"method": "r²SCAN", "program": "our DFT code", "values": {"formation energy": -0.64, "cohesive energy": 3.69}, "minus_measured": {"formation energy": -0.066, "cohesive energy": 0.18}, "volume_above_measured_percent": 0.0, "vCPU_hours": 0.16, "longest_run": "Our DFT code, r²SCAN relaxation (8 atoms, 147 k-points, 4 steps): 66 s on 4 vCPUs (Intel Xeon)"}, {"method": "r²SCAN", "program": "VASP 6.6.1", "values": {"formation energy": -0.645, "cohesive energy": 3.68}, "minus_measured": {"formation energy": -0.071, "cohesive energy": 0.17}, "volume_above_measured_percent": -0.1}, {"method": "r²SCAN", "program": "ABINIT 10.8.3", "values": {"formation energy": -0.642}, "minus_measured": {"formation energy": -0.068}, "volume_above_measured_percent": 0.2}, {"method": "r²SCAN+D3", "program": "our DFT code", "values": {"formation energy": -0.63}, "minus_measured": {"formation energy": -0.056}, "volume_above_measured_percent": -1.5, "vCPU_hours": 0.099, "longest_run": "Our DFT code, r²SCAN+D3 relaxation (8 atoms, 147 k-points, 5 steps): 25 s on 4 vCPUs (AMD EPYC)"}, {"method": "r²SCAN+D4", "program": "our DFT code", "values": {"formation energy": -0.64}, "minus_measured": {"formation energy": -0.066}, "volume_above_measured_percent": -1.1, "vCPU_hours": 0.11, "longest_run": "Our DFT code, r²SCAN+D4 single point (8 atoms, 75 k-points, spin-polarised): 23 s on 4 vCPUs (Intel Xeon)"}, {"method": "r²SCAN+rVV10", "program": "our DFT code", "values": {"formation energy": -0.633, "cohesive energy": 3.87}, "minus_measured": {"formation energy": -0.059, "cohesive energy": 0.36}, "volume_above_measured_percent": -1.2, "vCPU_hours": 0.17, "longest_run": "Our DFT code, r²SCAN+rVV10 relaxation (8 atoms, 147 k-points, 4 steps): 44 s on 4 vCPUs (AMD EPYC)"}, {"method": "SCAN", "program": "VASP 6.6.1", "values": {"formation energy": -0.618}, "minus_measured": {"formation energy": -0.044}, "volume_above_measured_percent": -0.7}], "hybrid functionals": [{"method": "B3LYP", "program": "our DFT code", "values": {"formation energy": -0.671}, "minus_measured": {"formation energy": -0.097}, "volume_above_measured_percent": 6.8, "vCPU_hours": 1.5, "longest_run": "Our DFT code, B3LYP relaxation (8 atoms, 75 k-points, 5 steps): 1.7 min on 16 vCPUs (AMD EPYC)"}, {"method": "HSE06", "program": "our DFT code", "values": {"formation energy": -0.638}, "minus_measured": {"formation energy": -0.064}, "volume_above_measured_percent": 1.7, "vCPU_hours": 1.9, "longest_run": "Our DFT code, HSE06 relaxation (8 atoms, 75 k-points, 4 steps): 3.2 min on 16 vCPUs (AMD EPYC)"}, {"method": "HSE06+D3", "program": "our DFT code", "values": {"formation energy": -0.619}, "minus_measured": {"formation energy": -0.045}, "volume_above_measured_percent": -2.7, "vCPU_hours": 1.6, "longest_run": "Our DFT code, HSE06+D3 relaxation (8 atoms, 75 k-points, 5 steps): 94 s on 16 vCPUs (AMD EPYC)"}, {"method": "HSEsol", "program": "our DFT code", "values": {"formation energy": -0.65}, "minus_measured": {"formation energy": -0.076}, "volume_above_measured_percent": -2.0, "vCPU_hours": 1.4, "longest_run": "Our DFT code, HSEsol relaxation (8 atoms, 75 k-points, 4 steps): 78 s on 16 vCPUs (AMD EPYC)"}, {"method": "PBE0", "program": "our DFT code", "values": {"formation energy": -0.654}, "minus_measured": {"formation energy": -0.08}, "volume_above_measured_percent": 1.4, "vCPU_hours": 1.7, "longest_run": "Our DFT code, PBE0 relaxation (8 atoms, 75 k-points, 4 steps): 1.7 min on 16 vCPUs (AMD EPYC)"}, {"method": "r²SCAN0", "program": "our DFT code", "values": {"formation energy": -0.756}, "minus_measured": {"formation energy": -0.182}, "volume_above_measured_percent": 0.0, "vCPU_hours": 1.8, "longest_run": "Our DFT code, r²SCAN0 relaxation (8 atoms, 75 k-points, 4 steps): 2.5 min on 16 vCPUs (AMD EPYC)"}, {"method": "r²SCANh", "program": "our DFT code", "values": {"formation energy": -0.686}, "minus_measured": {"formation energy": -0.112}, "volume_above_measured_percent": -0.1, "vCPU_hours": 1.3, "longest_run": "Our DFT code, r²SCANh relaxation (8 atoms, 75 k-points, 4 steps): 89 s on 16 vCPUs (AMD EPYC)"}]}, "without_a_value": [{"methods": ["AM05 in VASP"], "why": "It ran, and gave no value of this that we count. Its report says: Elemental S couldn't be calculated in AM05, so there is no formation energy."}, {"methods": ["r²SCAN-L in VASP"], "why": "Our set-up doesn't run it."}, {"methods": ["OFR2 in VASP"], "why": "Our set-up doesn't run it."}], "notes_on_the_results": {"notes_on_several_methods": [{"methods": ["PBE+D3", "revPBE+D3", "rVV10", "r²SCAN+D3", "r²SCAN+D4", "HSE06+D3"], "note": "Its formation energy is from fcc Cu (space group Fm-3m), fcc In (space group Fm-3m, not its usual form) and orthorhombic S₈ (space group Fddd)."}]}}